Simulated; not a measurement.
{"formula": "CaFeSi2O6", "space_group": "C2/c", "property": "magnetic order and moments", "units": {}, "notes": ["A real order can be non-collinear, or repeat over a longer distance than any of the few arrangements that are calculated.", "A calculated order is given here only by its sort, so an antiferromagnetic one may have another pattern than the measured one.", "The measured volume is a single paper's, mostly at room temperature, and other papers' can differ from it by 1 or 2%.", "The starting structure is a measured one from the Crystallography Open Database, with 20 atoms in the primitive cell.", "The ground states with a U are in r²SCAN+U (U = 2.5 eV on Fe) and PBE+U (U = 3.5 eV on Fe).", "Each ground state has the lowest of a few collinear magnetic orders, which needn't be the real crystal's.", "A method without structure_from relaxed the crystal itself. Its time sums all of its runs on this crystal, with any search of magnetic orders. A method with structure_from starts from that ground state, whose runs its time leaves out, and so does one with relaxed_again_from, which then relaxes the crystal by its own method. Runs on elements and free atoms, which many crystals share, are mostly left out too. Machines differ, so like runs' times can differ severalfold. K-points are counted before symmetry."], "measured": [{"quantity": "magnetic order", "value": "antiferromagnetic", "conditions": "at low temperature", "source": "quoted by Haselton et al., Geochimica et Cosmochimica Acta, 1987"}], "calculated": {"the local density approximation": [{"method": "LDA, among collinear orders", "program": "our DFT code", "notes": ["The ground state's runs didn't search the filling of the open d or f shell, so a state of lower energy, perhaps with a gap, may have been missed."], "values": {"magnetic order": "antiferromagnetic"}, "volume_above_measured_percent": -5.9, "vCPU_hours": 3.2, "longest_run": "Our DFT code, LDA relaxation (20 atoms, 168 k-points, spin-polarised, 10 steps): 2.1 min on 16 vCPUs (Intel Xeon)"}], "GGAs": [{"method": "AM05, among collinear orders", "program": "VASP 6.6.1", "values": {"magnetic order": "ferromagnetic"}, "volume_above_measured_percent": -1.3}, {"method": "BLYP, among collinear orders", "program": "our DFT code", "values": {"magnetic order": "antiferromagnetic"}, "volume_above_measured_percent": 5.0, "vCPU_hours": 2.6, "longest_run": "Our DFT code, BLYP relaxation (20 atoms, 168 k-points, spin-polarised, 12 steps): 3.7 min on 16 vCPUs (Intel Xeon)"}, {"method": "PBE, among collinear orders", "program": "our DFT code", "values": {"magnetic order": "antiferromagnetic"}, "volume_above_measured_percent": 1.9, "vCPU_hours": 2.2, "longest_run": "Our DFT code, PBE single point with band energies (40 atoms, 90 k-points, bands at 107 k-points, spin-polarised): 74 s on 16 vCPUs (AMD EPYC)"}, {"method": "PBEsol, among collinear orders", "program": "our DFT code", "qualified_as": {"magnetic order": "undecided"}, "caution": "Some of these results are doubtful; see the notes after them.", "values": {"magnetic order": "ferromagnetic"}, "volume_above_measured_percent": -2.3, "vCPU_hours": 3.8, "longest_run": "Our DFT code, PBEsol relaxation (40 atoms, 48 k-points, spin-polarised, 8 steps): 2.3 min on 16 vCPUs (AMD EPYC)", "notes_on_the_results": {"notes": ["Another order, which lay 3.3 meV per Fe below parallel spins in the rougher runs, has no final run on this state's structure. So their lead may be smaller, and none is counted."]}}, {"method": "revPBE, among collinear orders", "program": "our DFT code", "values": {"magnetic order": "antiferromagnetic"}, "volume_above_measured_percent": 5.0, "vCPU_hours": 4.4, "longest_run": "Our DFT code, revPBE relaxation (20 atoms, 90 k-points, spin-polarised, 16 steps): 3.8 min on 16 vCPUs (Intel Xeon)"}, {"method": "RPBE, among collinear orders", "program": "our DFT code", "values": {"magnetic order": "antiferromagnetic"}, "volume_above_measured_percent": 6.7, "vCPU_hours": 4.2, "longest_run": "Our DFT code, RPBE single point (40 atoms, 80 k-points, spin-polarised): 2.5 min on 16 vCPUs (AMD EPYC)"}], "GGAs with dispersion forces": [{"method": "BEEF-vdW, among collinear orders", "program": "VASP 6.6.1", "qualified_as": {"magnetic order": "undecided"}, "values": {"magnetic order": "ferromagnetic"}, "volume_above_measured_percent": 3.4}, {"method": "optB86b-vdW, among collinear orders", "program": "VASP 6.6.1", "qualified_as": {"magnetic order": "undecided"}, "values": {"magnetic order": "ferromagnetic"}, "volume_above_measured_percent": -1.1}, {"method": "optB88-vdW, among collinear orders", "program": "VASP 6.6.1", "qualified_as": {"magnetic order": "undecided"}, "values": {"magnetic order": "ferromagnetic"}, "volume_above_measured_percent": -0.4}, {"method": "PBE+D3, among collinear orders", "program": "our DFT code", "values": {"magnetic order": "antiferromagnetic"}, "volume_above_measured_percent": -0.8, "vCPU_hours": 2.0, "longest_run": "Our DFT code, PBE+D3 single point with band energies (40 atoms, 90 k-points, bands at 25 k-points, spin-polarised): 78 s on 16 vCPUs (Intel Xeon)"}, {"method": "rev-vdW-DF2, among collinear orders", "program": "VASP 6.6.1", "qualified_as": {"magnetic order": "undecided"}, "values": {"magnetic order": "ferromagnetic"}, "volume_above_measured_percent": -0.9}, {"method": "revPBE+D3, among collinear orders", "program": "our DFT code", "values": {"magnetic order": "antiferromagnetic"}, "volume_above_measured_percent": -0.7, "vCPU_hours": 2.0, "longest_run": "Our DFT code, revPBE+D3 single point (20 atoms, 45 k-points, spin-polarised): 2.4 min on 4 vCPUs (Intel Xeon)"}, {"method": "rVV10, among collinear orders", "program": "VASP 6.6.1", "qualified_as": {"magnetic order": "undecided"}, "values": {"magnetic order": "ferromagnetic"}, "volume_above_measured_percent": 1.1}, {"method": "vdW-DF-cx, among collinear orders", "program": "VASP 6.6.1", "values": {"magnetic order": "antiferromagnetic"}, "volume_above_measured_percent": -1.8}, {"method": "vdW-DF2, among collinear orders", "program": "VASP 6.6.1", "qualified_as": {"magnetic order": "undecided"}, "values": {"magnetic order": "ferromagnetic"}, "volume_above_measured_percent": 5.5}, {"method": "vdW-DF3-opt2, among collinear orders", "program": "VASP 6.6.1", "qualified_as": {"magnetic order": "undecided"}, "values": {"magnetic order": "ferromagnetic"}, "volume_above_measured_percent": -1.5}], "meta-GGAs": [{"method": "LAK, among collinear orders", "program": "VASP 6.6.1", "values": {"magnetic order": "ferromagnetic"}, "volume_above_measured_percent": 0.9}, {"method": "MS2, among collinear orders", "program": "VASP 6.6.1", "values": {"magnetic order": "none"}, "volume_above_measured_percent": -5.8}, {"method": "revTPSS, among collinear orders", "program": "VASP 6.6.1", "values": {"magnetic order": "antiferromagnetic"}, "volume_above_measured_percent": 0.0}, {"method": "r²SCAN+D3, among collinear orders", "program": "our DFT code", "values": {"magnetic order": "antiferromagnetic"}, "volume_above_measured_percent": -1.5, "vCPU_hours": 4.1, "longest_run": "Our DFT code, r²SCAN+D3 relaxation (20 atoms, 90 k-points, spin-polarised, 10 steps): 2.4 min on 16 vCPUs (Intel Xeon)"}, {"method": "r²SCAN+D4, among collinear orders", "program": "our DFT code", "values": {"magnetic order": "antiferromagnetic"}, "volume_above_measured_percent": -1.3, "vCPU_hours": 3.7, "longest_run": "Our DFT code, r²SCAN+D4 relaxation (40 atoms, 24 k-points, spin-polarised, 11 steps): 3.8 min on 16 vCPUs (AMD EPYC)"}, {"method": "r²SCAN+rVV10, among collinear orders", "program": "our DFT code", "values": {"magnetic order": "antiferromagnetic"}, "volume_above_measured_percent": -1.5, "vCPU_hours": 6.5, "longest_run": "Our DFT code, r²SCAN+rVV10 relaxation (40 atoms, 3×3×3 k-mesh, spin-polarised, 10 steps): 5.5 min on 16 vCPUs (AMD EPYC)"}, {"method": "r²SCAN, among collinear orders", "program": "our DFT code", "values": {"magnetic order": "antiferromagnetic"}, "volume_above_measured_percent": -0.4, "vCPU_hours": 3.6, "longest_run": "Our DFT code, r²SCAN relaxation (40 atoms, 24 k-points, spin-polarised, 11 steps): 2.9 min on 16 vCPUs (AMD EPYC)"}], "functionals with a Hubbard U": [{"method": "PBE+U, among collinear orders", "program": "our DFT code", "values": {"magnetic order": "antiferromagnetic"}, "volume_above_measured_percent": 4.2, "vCPU_hours": 2.7, "longest_run": "Our DFT code, PBE+U single point with band energies (40 atoms, 90 k-points, bands at 81 k-points, spin-polarised): 2.3 min on 16 vCPUs (Intel Xeon)"}, {"method": "r²SCAN+U, among collinear orders", "program": "our DFT code", "values": {"magnetic order": "antiferromagnetic"}, "volume_above_measured_percent": 0.3, "vCPU_hours": 2.4, "longest_run": "Our DFT code, r²SCAN+U single point (20 atoms, 45 k-points, spin-polarised): 6.1 min on 4 vCPUs (Intel Xeon)"}], "hybrid functionals": [{"method": "B3LYP, among a few collinear orders from r²SCAN's search", "program": "our DFT code", "qualified_as": {"magnetic order": "undecided"}, "values": {"magnetic order": "antiferromagnetic"}, "volume_above_measured_percent": 3.6, "vCPU_hours": 108, "longest_run": "Our DFT code, B3LYP relaxation (40 atoms, 16 k-points, spin-polarised, 11 steps): 4.8 h on 16 vCPUs (Intel Xeon)"}, {"method": "HSE06+D3, among a few collinear orders from r²SCAN's search", "program": "our DFT code", "qualified_as": {"magnetic order": "its energy against the other sort of order wasn't established"}, "values": {"magnetic order": "ferromagnetic"}, "volume_above_measured_percent": -2.0, "vCPU_hours": 60, "longest_run": "Our DFT code, HSE06+D3 relaxation (40 atoms, 16 k-points, spin-polarised, 6 steps): 2.0 h on 16 vCPUs (Intel Xeon)"}, {"method": "HSE06, among a few collinear orders from r²SCAN's search", "program": "our DFT code", "qualified_as": {"magnetic order": "its energy against the other sort of order wasn't established"}, "values": {"magnetic order": "ferromagnetic"}, "volume_above_measured_percent": 0.9, "vCPU_hours": 59, "longest_run": "Our DFT code, HSE06 relaxation (40 atoms, 16 k-points, spin-polarised, 8 steps): 2.2 h on 16 vCPUs (AMD EPYC)"}, {"method": "HSEsol, among a few collinear orders from r²SCAN's search", "program": "our DFT code", "qualified_as": {"magnetic order": "its energy against the other sort of order wasn't established"}, "values": {"magnetic order": "ferromagnetic"}, "volume_above_measured_percent": -2.0, "vCPU_hours": 50, "longest_run": "Our DFT code, HSEsol relaxation (40 atoms, 16 k-points, spin-polarised, 6 steps): 88 min on 16 vCPUs (AMD EPYC)"}, {"method": "r²SCAN0, among a few collinear orders from r²SCAN's search", "program": "our DFT code", "qualified_as": {"magnetic order": "its energy against the other sort of order wasn't established"}, "values": {"magnetic order": "ferromagnetic"}, "volume_above_measured_percent": -1.2, "vCPU_hours": 65, "longest_run": "Our DFT code, r²SCAN0 relaxation (40 atoms, 16 k-points, spin-polarised, 6 steps): 2.4 h on 16 vCPUs (AMD EPYC)"}, {"method": "r²SCANh, among a few collinear orders from r²SCAN's search", "program": "our DFT code", "qualified_as": {"magnetic order": "its energy against the other sort of order wasn't established"}, "values": {"magnetic order": "ferromagnetic"}, "volume_above_measured_percent": -0.7, "vCPU_hours": 39, "longest_run": "Our DFT code, r²SCANh relaxation (40 atoms, 16 k-points, spin-polarised, 6 steps): 69 min on 16 vCPUs (Intel Xeon)"}]}, "without_a_value": [{"methods": ["r²SCAN in VASP"], "why": "It gave no result. The electrons settled in another state when the bands were calculated."}, {"methods": ["SCAN in VASP"], "why": "Our set-up doesn't run it."}, {"methods": ["OFR2 in VASP"], "why": "Our set-up doesn't run it."}], "notes_on_the_results": {"notes_on_several_methods": [{"methods": ["AM05, among collinear orders", "PBEsol, among collinear orders", "revPBE, among collinear orders", "vdW-DF-cx, among collinear orders"], "note": "Its relaxed structure has space group P-1."}]}}